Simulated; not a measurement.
{"formula": "BiCu3S3", "space_group": "P2_12_12_1", "property": "cell", "units": {"volume": "Å³ per atom", "a": "Å", "b": "Å", "c": "Å"}, "notes": ["The measured volume is a single paper's, mostly at room temperature, and other papers' can differ from it by 1 or 2%.", "A calculated cell leaves out zero-point and thermal expansion, unless its method names them.", "The starting structure is a measured one from the Crystallography Open Database, with 28 atoms in the primitive cell.", "A method without structure_from relaxed the crystal itself. Its time sums all of its runs on this crystal, with any search of magnetic orders. A method with structure_from starts from that ground state, whose runs its time leaves out, and so does one with relaxed_again_from, which then relaxes the crystal by its own method. Runs on elements and free atoms, which many crystals share, are mostly left out too. Machines differ, so like runs' times can differ severalfold. K-points are counted before symmetry."], "caution": "Some of these results are doubtful; see the notes after them.", "measured": [{"quantity": "volume", "value": 19.26, "conditions": "at an unlisted temperature", "source": "Kocman and Nuffield, Acta Crystallographica B, 1973; COD 9007578"}, {"quantity": "a", "value": 6.716, "conditions": "at an unlisted temperature", "source": "Kocman and Nuffield, Acta Crystallographica B, 1973; COD 9007578"}, {"quantity": "b", "value": 7.723, "conditions": "at an unlisted temperature", "source": "Kocman and Nuffield, Acta Crystallographica B, 1973; COD 9007578"}, {"quantity": "c", "value": 10.395, "conditions": "at an unlisted temperature", "source": "Kocman and Nuffield, Acta Crystallographica B, 1973; COD 9007578"}], "calculated": {"the local density approximation": [{"method": "LDA", "program": "our DFT code", "caution": "Some of these results are doubtful; see the notes after them.", "values": {"volume": 16.96, "a": 6.206, "b": 7.352, "c": 10.406}, "minus_measured": {"volume": -2.3, "a": -0.51, "b": -0.371, "c": 0.011}, "volume_above_measured_percent": -11.9, "vCPU_hours": 1.7, "longest_run": "Our DFT code, LDA single point with band energies (28 atoms, 48 k-points, bands at 72 k-points): 91 s on 16 vCPUs (AMD EPYC)"}], "GGAs": [{"method": "AM05", "program": "VASP 6.6.1", "values": {"volume": 18.27, "a": 6.571, "b": 7.421, "c": 10.491}, "minus_measured": {"volume": -0.99, "a": -0.145, "b": -0.302, "c": 0.096}, "volume_above_measured_percent": -5.1}, {"method": "BLYP", "program": "our DFT code", "values": {"volume": 22.57, "a": 7.01, "b": 8.607, "c": 10.475}, "minus_measured": {"volume": 3.31, "a": 0.294, "b": 0.884, "c": 0.08}, "volume_above_measured_percent": 17.2, "vCPU_hours": 1.1, "longest_run": "Our DFT code, BLYP single point (28 atoms, 24 k-points, spin-polarised): 51 s on 4 vCPUs (AMD EPYC)"}, {"method": "PBE", "program": "VASP 6.6.1", "values": {"volume": 19.82, "a": 6.899, "b": 7.733, "c": 10.402}, "minus_measured": {"volume": 0.56, "a": 0.183, "b": 0.01, "c": 0.007}, "volume_above_measured_percent": 2.9}, {"method": "PBE", "program": "our DFT code", "values": {"volume": 19.78, "a": 6.898, "b": 7.72, "c": 10.398}, "minus_measured": {"volume": 0.52, "a": 0.182, "b": -0.003, "c": 0.003}, "volume_above_measured_percent": 2.7, "vCPU_hours": 1.3, "longest_run": "Our DFT code, PBE single point with band energies (28 atoms, 54 k-points, bands at 72 k-points): 96 s on 16 vCPUs (Intel Xeon)"}, {"method": "PBEsol", "program": "our DFT code", "caution": "Some of these results are doubtful; see the notes after them.", "values": {"volume": 17.59, "a": 6.312, "b": 7.452, "c": 10.472}, "minus_measured": {"volume": -1.67, "a": -0.404, "b": -0.271, "c": 0.077}, "volume_above_measured_percent": -8.6, "vCPU_hours": 1.5, "longest_run": "Our DFT code, PBEsol single point (28 atoms, 96 k-points): 54 s on 4 vCPUs (AMD EPYC)"}, {"method": "PBEsol", "program": "VASP 6.6.1", "caution": "Some of these results are doubtful; see the notes after them.", "values": {"volume": 17.63, "a": 6.319, "b": 7.46, "c": 10.475}, "minus_measured": {"volume": -1.63, "a": -0.397, "b": -0.263, "c": 0.08}, "volume_above_measured_percent": -8.4}, {"method": "revPBE", "program": "our DFT code", "values": {"volume": 20.93, "a": 6.811, "b": 8.229, "c": 10.459}, "minus_measured": {"volume": 1.67, "a": 0.095, "b": 0.506, "c": 0.064}, "volume_above_measured_percent": 8.7, "vCPU_hours": 1.4, "longest_run": "Our DFT code, revPBE single point (28 atoms, 24 k-points, spin-polarised): 62 s on 4 vCPUs (AMD EPYC)"}, {"method": "RPBE", "program": "our DFT code", "values": {"volume": 21.45, "a": 6.882, "b": 8.379, "c": 10.415}, "minus_measured": {"volume": 2.19, "a": 0.166, "b": 0.656, "c": 0.02}, "volume_above_measured_percent": 11.4, "vCPU_hours": 1.6, "longest_run": "Our DFT code, RPBE single point with band energies (28 atoms, 54 k-points, bands at 73 k-points): 93 s on 16 vCPUs (AMD EPYC)"}], "GGAs with dispersion forces": [{"method": "BEEF-vdW", "program": "VASP 6.6.1", "values": {"volume": 20.53, "a": 6.852, "b": 7.962, "c": 10.537}, "minus_measured": {"volume": 1.27, "a": 0.136, "b": 0.239, "c": 0.142}, "volume_above_measured_percent": 6.6}, {"method": "optB86b-vdW", "program": "VASP 6.6.1", "values": {"volume": 18.55, "a": 6.533, "b": 7.491, "c": 10.611}, "minus_measured": {"volume": -0.71, "a": -0.183, "b": -0.232, "c": 0.216}, "volume_above_measured_percent": -3.7}, {"method": "optB88-vdW", "program": "VASP 6.6.1", "values": {"volume": 19.36, "a": 6.739, "b": 7.553, "c": 10.65}, "minus_measured": {"volume": 0.1, "a": 0.023, "b": -0.17, "c": 0.255}, "volume_above_measured_percent": 0.5}, {"method": "PBE+D3", "program": "our DFT code", "caution": "Some of these results are doubtful; see the notes after them.", "values": {"volume": 17.53, "a": 6.271, "b": 7.466, "c": 10.482}, "minus_measured": {"volume": -1.73, "a": -0.445, "b": -0.257, "c": 0.087}, "volume_above_measured_percent": -9.0, "vCPU_hours": 1.5, "longest_run": "Our DFT code, PBE+D3 relaxation (28 atoms, 36 k-points, 15 steps): 93 s on 16 vCPUs (AMD EPYC)"}, {"method": "rev-vdW-DF2", "program": "VASP 6.6.1", "values": {"volume": 18.81, "a": 6.64, "b": 7.469, "c": 10.619}, "minus_measured": {"volume": -0.45, "a": -0.076, "b": -0.254, "c": 0.224}, "volume_above_measured_percent": -2.3}, {"method": "revPBE+D3", "program": "our DFT code", "caution": "Some of these results are doubtful; see the notes after them.", "values": {"volume": 16.86, "a": 6.128, "b": 7.408, "c": 10.397}, "minus_measured": {"volume": -2.4, "a": -0.588, "b": -0.315, "c": 0.002}, "volume_above_measured_percent": -12.5, "vCPU_hours": 1.6, "longest_run": "Our DFT code, revPBE+D3 relaxation (28 atoms, 36 k-points, 13 steps): 72 s on 16 vCPUs (AMD EPYC)"}, {"method": "rVV10", "program": "VASP 6.6.1", "values": {"volume": 19.8, "a": 6.875, "b": 7.567, "c": 10.658}, "minus_measured": {"volume": 0.54, "a": 0.159, "b": -0.156, "c": 0.263}, "volume_above_measured_percent": 2.8}, {"method": "vdW-DF-cx", "program": "VASP 6.6.1", "caution": "Some of these results are doubtful; see the notes after them.", "values": {"volume": 17.73, "a": 6.302, "b": 7.478, "c": 10.533}, "minus_measured": {"volume": -1.53, "a": -0.414, "b": -0.245, "c": 0.138}, "volume_above_measured_percent": -7.9}, {"method": "vdW-DF2", "program": "VASP 6.6.1", "caution": "Some of these results are doubtful; see the notes after them.", "values": {"volume": 22.98}, "minus_measured": {"volume": 3.72}, "volume_above_measured_percent": 19.3}, {"method": "vdW-DF3-opt2", "program": "VASP 6.6.1", "values": {"volume": 18.59, "a": 6.56, "b": 7.48, "c": 10.608}, "minus_measured": {"volume": -0.67, "a": -0.156, "b": -0.243, "c": 0.213}, "volume_above_measured_percent": -3.5}], "meta-GGAs": [{"method": "LAK", "program": "VASP 6.6.1", "values": {"volume": 21.0, "a": 6.945, "b": 8.055, "c": 10.512}, "minus_measured": {"volume": 1.74, "a": 0.229, "b": 0.332, "c": 0.117}, "volume_above_measured_percent": 9.1}, {"method": "MS2", "program": "VASP 6.6.1", "caution": "Some of these results are doubtful; see the notes after them.", "values": {"volume": 18.14, "a": 6.393, "b": 7.493, "c": 10.603}, "minus_measured": {"volume": -1.12, "a": -0.323, "b": -0.23, "c": 0.208}, "volume_above_measured_percent": -5.8}, {"method": "OFR2", "program": "VASP 6.6.1", "values": {"volume": 18.48, "a": 6.599, "b": 7.446, "c": 10.528}, "minus_measured": {"volume": -0.78, "a": -0.117, "b": -0.277, "c": 0.133}, "volume_above_measured_percent": -4.1}, {"method": "revTPSS", "program": "VASP 6.6.1", "caution": "Some of these results are doubtful; see the notes after them.", "values": {"volume": 17.58, "a": 6.269, "b": 7.448, "c": 10.545}, "minus_measured": {"volume": -1.68, "a": -0.447, "b": -0.275, "c": 0.15}, "volume_above_measured_percent": -8.7}, {"method": "r²SCAN", "program": "our DFT code", "values": {"volume": 19.23, "a": 6.659, "b": 7.73, "c": 10.46}, "minus_measured": {"volume": -0.03, "a": -0.057, "b": 0.007, "c": 0.065}, "volume_above_measured_percent": -0.1, "vCPU_hours": 2.7, "longest_run": "Our DFT code, r²SCAN single point with band energies (28 atoms, 54 k-points, bands at 69 k-points): 98 s on 16 vCPUs (AMD EPYC)"}, {"method": "r²SCAN", "program": "VASP 6.6.1", "values": {"volume": 19.2, "a": 6.813, "b": 7.622, "c": 10.352}, "minus_measured": {"volume": -0.06, "a": 0.097, "b": -0.101, "c": -0.043}, "volume_above_measured_percent": -0.3}, {"method": "r²SCAN", "program": "ABINIT 10.8.3", "values": {"volume": 19.27, "a": 6.826, "b": 7.626, "c": 10.365}, "minus_measured": {"volume": 0.01, "a": 0.11, "b": -0.097, "c": -0.03}, "volume_above_measured_percent": 0.1}, {"method": "r²SCAN+D3", "program": "our DFT code", "values": {"volume": 18.45, "a": 6.595, "b": 7.462, "c": 10.497}, "minus_measured": {"volume": -0.81, "a": -0.121, "b": -0.261, "c": 0.102}, "volume_above_measured_percent": -4.2, "vCPU_hours": 1.5, "longest_run": "Our DFT code, r²SCAN+D3 single point with band energies (28 atoms, 48 k-points, bands at 72 k-points): 74 s on 16 vCPUs (AMD EPYC)"}, {"method": "r²SCAN+D4", "program": "our DFT code", "values": {"volume": 18.68, "a": 6.631, "b": 7.521, "c": 10.488}, "minus_measured": {"volume": -0.58, "a": -0.085, "b": -0.202, "c": 0.093}, "volume_above_measured_percent": -3.0, "vCPU_hours": 1.3, "longest_run": "Our DFT code, r²SCAN+D4 single point with band energies (28 atoms, 54 k-points, bands at 80 k-points): 89 s on 16 vCPUs (Intel Xeon)"}, {"method": "r²SCAN+rVV10", "program": "our DFT code", "values": {"volume": 18.59, "a": 6.608, "b": 7.493, "c": 10.51}, "minus_measured": {"volume": -0.67, "a": -0.108, "b": -0.23, "c": 0.115}, "volume_above_measured_percent": -3.5, "vCPU_hours": 1.2, "H100_GPU_hours": 0.002, "longest_run": "Our DFT code, r²SCAN+rVV10 single point (28 atoms, 90 k-points): 3.8 min on 4 vCPUs (AMD EPYC 7R13)"}, {"method": "r²SCAN-L", "program": "VASP 6.6.1", "values": {"volume": 19.38, "a": 6.701, "b": 7.704, "c": 10.51}, "minus_measured": {"volume": 0.12, "a": -0.015, "b": -0.019, "c": 0.115}, "volume_above_measured_percent": 0.6}, {"method": "SCAN", "program": "VASP 6.6.1", "values": {"volume": 18.94, "a": 6.735, "b": 7.516, "c": 10.475}, "minus_measured": {"volume": -0.32, "a": 0.019, "b": -0.207, "c": 0.08}, "volume_above_measured_percent": -1.6}], "hybrid functionals": [{"method": "B3LYP", "program": "our DFT code", "values": {"volume": 21.95, "a": 6.954, "b": 8.486, "c": 10.417}, "minus_measured": {"volume": 2.69, "a": 0.238, "b": 0.763, "c": 0.022}, "volume_above_measured_percent": 14.0, "vCPU_hours": 12, "longest_run": "Our DFT code, B3LYP single point (28 atoms, 18 k-points, spin-polarised): 5.6 min on 32 vCPUs (Intel Xeon)"}, {"method": "HSE06", "program": "our DFT code", "values": {"volume": 19.96, "a": 6.786, "b": 7.94, "c": 10.371}, "minus_measured": {"volume": 0.7, "a": 0.07, "b": 0.217, "c": -0.024}, "volume_above_measured_percent": 3.6, "vCPU_hours": 8.3, "longest_run": "Our DFT code, HSE06 single point (28 atoms, 18 k-points): 4.0 min on 16 vCPUs (AMD EPYC)"}, {"method": "HSE06+D3", "program": "our DFT code", "values": {"volume": 17.71, "a": 6.406, "b": 7.436, "c": 10.409}, "minus_measured": {"volume": -1.55, "a": -0.31, "b": -0.287, "c": 0.014}, "volume_above_measured_percent": -8.0, "vCPU_hours": 13, "H100_GPU_hours": 0.002, "longest_run": "Our DFT code, HSE06+D3 single point (28 atoms, 18 k-points, spin-polarised): 11 min on 32 vCPUs (Intel Xeon)"}, {"method": "HSEsol", "program": "our DFT code", "values": {"volume": 18.77, "a": 6.62, "b": 7.675, "c": 10.345}, "minus_measured": {"volume": -0.49, "a": -0.096, "b": -0.048, "c": -0.05}, "volume_above_measured_percent": -2.5, "vCPU_hours": 23, "longest_run": "Our DFT code, HSEsol relaxation (28 atoms, 18 k-points, 6 steps): 21 min on 16 vCPUs (AMD EPYC)"}, {"method": "PBE0", "program": "our DFT code", "values": {"volume": 19.91, "a": 6.778, "b": 7.936, "c": 10.365}, "minus_measured": {"volume": 0.65, "a": 0.062, "b": 0.213, "c": -0.03}, "volume_above_measured_percent": 3.4, "vCPU_hours": 11, "longest_run": "Our DFT code, PBE0 relaxation (28 atoms, 18 k-points, 7 steps): 7.7 min on 16 vCPUs (Intel Xeon)"}, {"method": "r²SCAN0", "program": "our DFT code", "values": {"volume": 19.6, "a": 6.741, "b": 7.853, "c": 10.364}, "minus_measured": {"volume": 0.34, "a": 0.025, "b": 0.13, "c": -0.031}, "volume_above_measured_percent": 1.8, "vCPU_hours": 12, "longest_run": "Our DFT code, r²SCAN0 single point (28 atoms, 18 k-points): 9.6 min on 16 vCPUs (AMD EPYC)"}, {"method": "r²SCANh", "program": "our DFT code", "values": {"volume": 19.36, "a": 6.681, "b": 7.785, "c": 10.42}, "minus_measured": {"volume": 0.1, "a": -0.035, "b": 0.062, "c": 0.025}, "volume_above_measured_percent": 0.5, "vCPU_hours": 9.9, "longest_run": "Our DFT code, r²SCANh single point (28 atoms, 18 k-points): 6.8 min on 16 vCPUs (Intel Xeon)"}]}, "notes_on_the_results": {"notes_on_several_methods": [{"methods": ["LDA", "PBEsol", "PBE+D3", "revPBE+D3", "vdW-DF-cx", "vdW-DF2", "MS2", "revTPSS"], "note": "Its relaxation moved far from the starting structure, so its bonding may differ from the real crystal's."}]}}